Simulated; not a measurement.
{"formula": "GdRh2Si2", "space_group": "I4/mmm", "property": "Sommerfeld coefficient", "units": {"Sommerfeld coefficient": "mJ/(mol K²)"}, "notes": ["A measured coefficient includes the enhancement of the electrons' mass by phonons and by spin fluctuations.", "A value from a ground state's bands leaves out spin–orbit coupling.", "The starting structure is a calculated one from the Materials Project, with 5 atoms in the primitive cell.", "Each ground state has the lowest of a few collinear magnetic orders, which needn't be the real crystal's.", "A method without structure_from relaxed the crystal itself. Its time sums all of its runs on this crystal, with any search of magnetic orders. A method with structure_from starts from that ground state, whose runs its time leaves out, and so does one with relaxed_again_from, which then relaxes the crystal by its own method. Runs on elements and free atoms, which many crystals share, are mostly left out too. Machines differ, so like runs' times can differ severalfold. K-points are counted before symmetry."], "measured": [{"quantity": "Sommerfeld coefficient", "value": 4, "conditions": "roughly, in the antiferromagnetic phase, below 5 K, from the heat capacity, on a single crystal", "source": "Kliemt and Krellner, arXiv:1612.00781, 2016"}], "calculated": {"the local density approximation": [{"method": "LDA's bands alone, averaged over about 0.1 eV", "program": "our DFT code", "qualified_as": {"Sommerfeld coefficient": "in its own antiferromagnetic order"}, "values": {"Sommerfeld coefficient": 4.21}, "minus_measured": {"Sommerfeld coefficient": 0.21}, "magnetic_order": "antiferromagnetic", "vCPU_hours": 0.26, "longest_run": "Our DFT code, LDA single point with band energies (10 atoms, 600 k-points, bands at 149 k-points, spin-polarised): 22 s on 16 vCPUs (AMD EPYC)"}], "GGAs": [{"method": "AM05's bands alone, averaged over about 0.1 eV", "program": "VASP 6.6.1", "qualified_as": {"Sommerfeld coefficient": "in its own antiferromagnetic order"}, "values": {"Sommerfeld coefficient": 4.03}, "minus_measured": {"Sommerfeld coefficient": 0.03}, "magnetic_order": "antiferromagnetic"}, {"method": "BLYP's bands alone, averaged over about 0.1 eV", "program": "our DFT code", "qualified_as": {"Sommerfeld coefficient": "in its own antiferromagnetic order"}, "values": {"Sommerfeld coefficient": 5.43}, "minus_measured": {"Sommerfeld coefficient": 1.43}, "magnetic_order": "antiferromagnetic", "vCPU_hours": 0.19, "longest_run": "Our DFT code, BLYP single point with band energies (10 atoms, 486 k-points, bands at 126 k-points, spin-polarised): 25 s on 16 vCPUs (Intel Xeon)"}, {"method": "PBE's bands alone, averaged over about 0.1 eV", "program": "our DFT code", "qualified_as": {"Sommerfeld coefficient": "in its own antiferromagnetic order"}, "values": {"Sommerfeld coefficient": 4.07}, "minus_measured": {"Sommerfeld coefficient": 0.07}, "magnetic_order": "antiferromagnetic", "vCPU_hours": 0.19, "longest_run": "Our DFT code, PBE single point with band energies (10 atoms, 576 k-points, bands at 148 k-points, spin-polarised): 22 s on 16 vCPUs (Intel Xeon)"}, {"method": "PBEsol's bands alone, averaged over about 0.1 eV", "program": "our DFT code", "qualified_as": {"Sommerfeld coefficient": "in its own antiferromagnetic order"}, "values": {"Sommerfeld coefficient": 3.93}, "minus_measured": {"Sommerfeld coefficient": -0.07}, "magnetic_order": "antiferromagnetic", "vCPU_hours": 0.23, "longest_run": "Our DFT code, PBEsol single point with band energies (10 atoms, 576 k-points, bands at 148 k-points, spin-polarised): 28 s on 16 vCPUs (Intel Xeon)"}, {"method": "revPBE's bands alone, averaged over about 0.1 eV", "program": "our DFT code", "qualified_as": {"Sommerfeld coefficient": "in its own antiferromagnetic order"}, "values": {"Sommerfeld coefficient": 4.18}, "minus_measured": {"Sommerfeld coefficient": 0.18}, "magnetic_order": "antiferromagnetic", "vCPU_hours": 0.23, "longest_run": "Our DFT code, revPBE single point (10 atoms, 288 k-points, spin-polarised, light settings): 24 s on 4 vCPUs (AMD EPYC)"}, {"method": "RPBE's bands alone, averaged over about 0.1 eV", "program": "our DFT code", "qualified_as": {"Sommerfeld coefficient": "in its own antiferromagnetic order"}, "values": {"Sommerfeld coefficient": 4.23}, "minus_measured": {"Sommerfeld coefficient": 0.23}, "magnetic_order": "antiferromagnetic", "vCPU_hours": 0.21, "longest_run": "Our DFT code, RPBE single point with band energies (10 atoms, 576 k-points, bands at 148 k-points, spin-polarised): 23 s on 16 vCPUs (AMD EPYC)"}], "GGAs with dispersion forces": [{"method": "BEEF-vdW's bands alone, averaged over about 0.1 eV", "program": "VASP 6.6.1", "qualified_as": {"Sommerfeld coefficient": "in its own antiferromagnetic order"}, "values": {"Sommerfeld coefficient": 4.3}, "minus_measured": {"Sommerfeld coefficient": 0.3}, "magnetic_order": "antiferromagnetic"}, {"method": "optB86b-vdW's bands alone, averaged over about 0.1 eV", "program": "VASP 6.6.1", "qualified_as": {"Sommerfeld coefficient": "in its own antiferromagnetic order"}, "values": {"Sommerfeld coefficient": 4.12}, "minus_measured": {"Sommerfeld coefficient": 0.12}, "magnetic_order": "antiferromagnetic"}, {"method": "optB88-vdW's bands alone, averaged over about 0.1 eV", "program": "VASP 6.6.1", "qualified_as": {"Sommerfeld coefficient": "in its own antiferromagnetic order"}, "values": {"Sommerfeld coefficient": 4.35}, "minus_measured": {"Sommerfeld coefficient": 0.35}, "magnetic_order": "antiferromagnetic"}, {"method": "PBE+D3's bands alone, averaged over about 0.1 eV", "program": "our DFT code", "qualified_as": {"Sommerfeld coefficient": "in its own antiferromagnetic order"}, "values": {"Sommerfeld coefficient": 3.88}, "minus_measured": {"Sommerfeld coefficient": -0.12}, "magnetic_order": "antiferromagnetic", "vCPU_hours": 0.16, "longest_run": "Our DFT code, PBE+D3 single point with band energies (10 atoms, 576 k-points, bands at 148 k-points, spin-polarised): 15 s on 16 vCPUs (AMD EPYC)"}, {"method": "rev-vdW-DF2's bands alone, averaged over about 0.1 eV", "program": "VASP 6.6.1", "qualified_as": {"Sommerfeld coefficient": "in its own antiferromagnetic order"}, "values": {"Sommerfeld coefficient": 4.16}, "minus_measured": {"Sommerfeld coefficient": 0.16}, "magnetic_order": "antiferromagnetic"}, {"method": "revPBE+D3's bands alone, averaged over about 0.1 eV", "program": "our DFT code", "qualified_as": {"Sommerfeld coefficient": "in its own antiferromagnetic order"}, "values": {"Sommerfeld coefficient": 3.86}, "minus_measured": {"Sommerfeld coefficient": -0.14}, "magnetic_order": "antiferromagnetic", "vCPU_hours": 0.31, "longest_run": "Our DFT code, revPBE+D3 single point with band energies (10 atoms, 576 k-points, bands at 148 k-points, spin-polarised): 25 s on 16 vCPUs (AMD EPYC)"}, {"method": "rVV10's bands alone, averaged over about 0.1 eV", "program": "VASP 6.6.1", "qualified_as": {"Sommerfeld coefficient": "in its own antiferromagnetic order"}, "values": {"Sommerfeld coefficient": 4.09}, "minus_measured": {"Sommerfeld coefficient": 0.09}, "magnetic_order": "antiferromagnetic"}, {"method": "vdW-DF-cx's bands alone, averaged over about 0.1 eV", "program": "VASP 6.6.1", "qualified_as": {"Sommerfeld coefficient": "in its own antiferromagnetic order"}, "values": {"Sommerfeld coefficient": 4.03}, "minus_measured": {"Sommerfeld coefficient": 0.03}, "magnetic_order": "antiferromagnetic"}, {"method": "vdW-DF2's bands alone, averaged over about 0.1 eV", "program": "VASP 6.6.1", "qualified_as": {"Sommerfeld coefficient": "in its own antiferromagnetic order"}, "values": {"Sommerfeld coefficient": 5.61}, "minus_measured": {"Sommerfeld coefficient": 1.61}, "magnetic_order": "antiferromagnetic"}, {"method": "vdW-DF3-opt2's bands alone, averaged over about 0.1 eV", "program": "VASP 6.6.1", "qualified_as": {"Sommerfeld coefficient": "in its own antiferromagnetic order"}, "values": {"Sommerfeld coefficient": 4.14}, "minus_measured": {"Sommerfeld coefficient": 0.14}, "magnetic_order": "antiferromagnetic"}], "meta-GGAs": [{"method": "LAK's bands alone, averaged over about 0.1 eV", "program": "VASP 6.6.1", "qualified_as": {"Sommerfeld coefficient": "in its own antiferromagnetic order"}, "values": {"Sommerfeld coefficient": 3.06}, "minus_measured": {"Sommerfeld coefficient": -0.94}, "magnetic_order": "antiferromagnetic"}, {"method": "r²SCAN's bands alone, averaged over about 0.1 eV", "program": "our DFT code", "qualified_as": {"Sommerfeld coefficient": "in its own antiferromagnetic order"}, "values": {"Sommerfeld coefficient": 2.89}, "minus_measured": {"Sommerfeld coefficient": -1.11}, "magnetic_order": "antiferromagnetic", "vCPU_hours": 0.34, "longest_run": "Our DFT code, r²SCAN relaxation (10 atoms, 576 k-points, spin-polarised, 4 steps): 19 s on 16 vCPUs (AMD EPYC)"}, {"method": "r²SCAN's bands alone, averaged over about 0.1 eV", "program": "VASP 6.6.1", "qualified_as": {"Sommerfeld coefficient": "in its own antiferromagnetic order"}, "values": {"Sommerfeld coefficient": 2.85}, "minus_measured": {"Sommerfeld coefficient": -1.15}, "magnetic_order": "antiferromagnetic"}, {"method": "r²SCAN+D3's bands alone, averaged over about 0.1 eV", "program": "our DFT code", "qualified_as": {"Sommerfeld coefficient": "in its own antiferromagnetic order"}, "values": {"Sommerfeld coefficient": 2.77}, "minus_measured": {"Sommerfeld coefficient": -1.23}, "magnetic_order": "antiferromagnetic", "vCPU_hours": 0.47, "longest_run": "Our DFT code, r²SCAN+D3 single point (10 atoms, 576 k-points, spin-polarised): 36 s on 16 vCPUs (Intel Xeon)"}, {"method": "r²SCAN+D4's bands alone, averaged over about 0.1 eV", "program": "our DFT code", "qualified_as": {"Sommerfeld coefficient": "in its own antiferromagnetic order"}, "values": {"Sommerfeld coefficient": 2.81}, "minus_measured": {"Sommerfeld coefficient": -1.19}, "magnetic_order": "antiferromagnetic", "vCPU_hours": 0.39, "longest_run": "Our DFT code, r²SCAN+D4 single point with band energies (10 atoms, 576 k-points, bands at 148 k-points, spin-polarised): 29 s on 16 vCPUs (Intel Xeon)"}, {"method": "r²SCAN+rVV10's bands alone, averaged over about 0.1 eV", "program": "our DFT code", "qualified_as": {"Sommerfeld coefficient": "in its own antiferromagnetic order"}, "values": {"Sommerfeld coefficient": 2.8}, "minus_measured": {"Sommerfeld coefficient": -1.2}, "magnetic_order": "antiferromagnetic", "vCPU_hours": 0.45, "longest_run": "Our DFT code, r²SCAN+rVV10 single point with band energies (10 atoms, 576 k-points, bands at 148 k-points, spin-polarised): 35 s on 16 vCPUs (Intel Xeon)"}]}, "without_a_value": [{"methods": ["SCAN in VASP"], "why": "Our set-up doesn't run it."}, {"methods": ["revTPSS in VASP"], "why": "Our set-up doesn't run it."}, {"methods": ["MS2 in VASP"], "why": "Our set-up doesn't run it."}, {"methods": ["OFR2 in VASP"], "why": "Our set-up doesn't run it."}]}